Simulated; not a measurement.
{"formula": "Ni3S4", "space_group": "Fd-3m", "property": "magnetic order and moments", "units": {}, "notes": ["A real order can be non-collinear, or repeat over a longer distance than any of the few arrangements that are calculated.", "The measured volume is a single paper's, mostly at room temperature, and other papers' can differ from it by 1 or 2%.", "The starting structure is a measured one from the Crystallography Open Database, with 14 atoms in the primitive cell.", "The ground states with a U are in PBE+U (U = 6.2 eV on Ni).", "Each ground state has the lowest of a few collinear magnetic orders, which needn't be the real crystal's.", "A method without structure_from relaxed the crystal itself. Its time sums all of its runs on this crystal, with any search of magnetic orders. A method with structure_from starts from that ground state, whose runs its time leaves out, and so does one with relaxed_again_from, which then relaxes the crystal by its own method. Runs on elements and free atoms, which many crystals share, are mostly left out too. Machines differ, so like runs' times can differ severalfold. K-points are counted before symmetry."], "notes_on_several_methods": [{"methods": ["LAK, among collinear orders", "MS2, among collinear orders", "r²SCAN+D3, among collinear orders", "r²SCAN+D4, among collinear orders", "r²SCAN+rVV10, among collinear orders", "r²SCAN, among collinear orders"], "note": "The ground state's runs didn't search the filling of the open d or f shell, so a state of lower energy, perhaps with a gap, may have been missed."}], "caution": "Some of these results are doubtful; see the notes after them.", "measured": [{"quantity": "magnetic order", "value": "ferrimagnetic", "conditions": "by magnetic measurements, on a sample made from aqueous solutions, at low temperature", "source": "Manthiram and Jeong, Journal of Solid State Chemistry, 1999"}], "calculated": {"the local density approximation": [{"method": "LDA, among collinear orders", "program": "our DFT code", "values": {"magnetic order": "none"}, "volume_above_measured_percent": -7.3, "vCPU_hours": 0.33, "longest_run": "Our DFT code, LDA single point (28 atoms, 108 k-points, spin-polarised, light settings): 46 s on 4 vCPUs (AMD EPYC)"}], "GGAs": [{"method": "AM05, among collinear orders", "program": "VASP 6.6.1", "values": {"magnetic order": "none"}, "volume_above_measured_percent": -4.8}, {"method": "BLYP, among collinear orders", "program": "our DFT code", "values": {"magnetic order": "none"}, "volume_above_measured_percent": 7.0, "vCPU_hours": 0.39, "longest_run": "Our DFT code, BLYP single point (28 atoms, 108 k-points, spin-polarised, light settings): 26 s on 16 vCPUs (Intel Xeon)"}, {"method": "PBE, among collinear orders", "program": "VASP 6.6.1", "values": {"magnetic order": "none"}, "volume_above_measured_percent": 0.2}, {"method": "PBE, among collinear orders", "program": "our DFT code", "values": {"magnetic order": "none"}, "volume_above_measured_percent": 0.0, "vCPU_hours": 0.48, "longest_run": "Our DFT code, PBE single point (28 atoms, 108 k-points, spin-polarised, light settings): 40 s on 16 vCPUs (Intel Xeon)"}, {"method": "PBEsol, among collinear orders", "program": "our DFT code", "values": {"magnetic order": "none"}, "volume_above_measured_percent": -4.7, "vCPU_hours": 0.5, "longest_run": "Our DFT code, PBEsol single point (28 atoms, 108 k-points, spin-polarised, light settings): 33 s on 16 vCPUs (AMD EPYC)"}, {"method": "PBEsol, among collinear orders", "program": "VASP 6.6.1", "values": {"magnetic order": "none"}, "volume_above_measured_percent": -4.5}, {"method": "revPBE, among collinear orders", "program": "our DFT code", "values": {"magnetic order": "none"}, "volume_above_measured_percent": 2.2, "vCPU_hours": 0.42, "longest_run": "Our DFT code, revPBE single point (28 atoms, 108 k-points, spin-polarised, light settings): 27 s on 16 vCPUs (AMD EPYC)"}, {"method": "RPBE, among collinear orders", "program": "our DFT code", "values": {"magnetic order": "none"}, "volume_above_measured_percent": 3.1, "vCPU_hours": 0.41, "longest_run": "Our DFT code, RPBE single point (14 atoms, 6×6×6 k-mesh, spin-polarised, light settings): 22 s on 4 vCPUs (AMD EPYC)"}], "GGAs with dispersion forces": [{"method": "BEEF-vdW, among collinear orders", "program": "VASP 6.6.1", "values": {"magnetic order": "none"}, "volume_above_measured_percent": 2.3}, {"method": "optB86b-vdW, among collinear orders", "program": "VASP 6.6.1", "values": {"magnetic order": "none"}, "volume_above_measured_percent": -1.7}, {"method": "optB88-vdW, among collinear orders", "program": "VASP 6.6.1", "values": {"magnetic order": "none"}, "volume_above_measured_percent": 0.5}, {"method": "PBE+D3, among collinear orders", "program": "our DFT code", "caution": "Some of these results are doubtful; see the notes after them.", "values": {"magnetic order": "none"}, "volume_above_measured_percent": -2.7, "vCPU_hours": 0.43, "longest_run": "Our DFT code, PBE+D3 single point (28 atoms, 108 k-points, spin-polarised, light settings): 28 s on 16 vCPUs (Intel Xeon)"}, {"method": "rev-vdW-DF2, among collinear orders", "program": "VASP 6.6.1", "values": {"magnetic order": "none"}, "volume_above_measured_percent": -1.5}, {"method": "revPBE+D3, among collinear orders", "program": "our DFT code", "caution": "Some of these results are doubtful; see the notes after them.", "values": {"magnetic order": "none"}, "volume_above_measured_percent": -4.0, "vCPU_hours": 0.36, "longest_run": "Our DFT code, revPBE+D3 single point (28 atoms, 108 k-points, spin-polarised, light settings): 21 s on 16 vCPUs (AMD EPYC)"}, {"method": "rVV10, among collinear orders", "program": "VASP 6.6.1", "values": {"magnetic order": "none"}, "volume_above_measured_percent": 2.9}, {"method": "vdW-DF-cx, among collinear orders", "program": "VASP 6.6.1", "values": {"magnetic order": "none"}, "volume_above_measured_percent": -3.3}, {"method": "vdW-DF2, among collinear orders", "program": "VASP 6.6.1", "values": {"magnetic order": "none"}, "volume_above_measured_percent": 10.8}, {"method": "vdW-DF3-opt2, among collinear orders", "program": "VASP 6.6.1", "values": {"magnetic order": "none"}, "volume_above_measured_percent": -1.8}], "meta-GGAs": [{"method": "LAK, among collinear orders", "program": "VASP 6.6.1", "values": {"magnetic order": "ferrimagnetic"}, "volume_above_measured_percent": 8.8}, {"method": "MS2, among collinear orders", "program": "VASP 6.6.1", "qualified_as": {"magnetic order": "its energy against the other sort of order wasn't established"}, "notes": ["In our tests on magnetic metals, MS2's runs in VASP on one structure settled in states up to 0.17 eV per atom apart."], "values": {"magnetic order": "ferrimagnetic"}, "volume_above_measured_percent": 1.0}, {"method": "OFR2, among collinear orders", "program": "VASP 6.6.1", "values": {"magnetic order": "none"}, "volume_above_measured_percent": -2.9}, {"method": "revTPSS, among collinear orders", "program": "VASP 6.6.1", "values": {"magnetic order": "none"}, "volume_above_measured_percent": -2.7}, {"method": "r²SCAN+D3, among collinear orders", "program": "our DFT code", "qualified_as": {"magnetic order": "its energy against the other sort of order wasn't established"}, "notes": ["In our tests, without D3, r²SCAN made most magnetic metals' net moments too large, a few by over half. A weak moment can be several times too large, and even a large one may not be real."], "caution": "Some of these results are doubtful; see the notes after them.", "values": {"magnetic order": "ferrimagnetic"}, "volume_above_measured_percent": -2.7, "vCPU_hours": 1.2, "longest_run": "Our DFT code, r²SCAN+D3 single point (14 atoms, 6×6×6 k-mesh, spin-polarised, light settings): 3.4 min on 4 vCPUs (AMD EPYC)"}, {"method": "r²SCAN+D4, among collinear orders", "program": "our DFT code", "qualified_as": {"magnetic order": "its energy against the other sort of order wasn't established"}, "notes": ["In our tests, without D4, r²SCAN made most magnetic metals' net moments too large, a few by over half. A weak moment can be several times too large, and even a large one may not be real."], "values": {"magnetic order": "ferrimagnetic"}, "volume_above_measured_percent": -2.6, "vCPU_hours": 1.1, "longest_run": "Our DFT code, r²SCAN+D4 single point (14 atoms, 6×6×6 k-mesh, spin-polarised, light settings): 3.2 min on 4 vCPUs (AMD EPYC)"}, {"method": "r²SCAN+rVV10, among collinear orders", "program": "our DFT code", "qualified_as": {"magnetic order": "its energy against the other sort of order wasn't established"}, "notes": ["In our tests, without rVV10, r²SCAN made most magnetic metals' net moments too large, a few by over half. A weak moment can be several times too large, and even a large one may not be real."], "values": {"magnetic order": "ferrimagnetic"}, "volume_above_measured_percent": -2.4, "vCPU_hours": 1.4, "longest_run": "Our DFT code, r²SCAN+rVV10 single point (14 atoms, 6×6×6 k-mesh, spin-polarised, light settings): 95 s on 16 vCPUs (AMD EPYC)"}, {"method": "r²SCAN, among collinear orders", "program": "our DFT code", "qualified_as": {"magnetic order": "its energy against the other sort of order wasn't established"}, "notes": ["In our tests r²SCAN made most magnetic metals' net moments too large, a few by over half. A weak moment can be several times too large, and even a large one may not be real."], "values": {"magnetic order": "ferrimagnetic"}, "volume_above_measured_percent": -1.2, "vCPU_hours": 1.3, "H100_GPU_hours": 0.0012, "longest_run": "Our DFT code, r²SCAN single point (14 atoms, 6×6×6 k-mesh, spin-polarised, light settings): 6.9 min on 4 vCPUs (AMD EPYC 9R45)"}, {"method": "r²SCAN, among collinear orders", "program": "VASP 6.6.1", "qualified_as": {"magnetic order": "its energy against the other sort of order wasn't established"}, "notes": ["In our tests r²SCAN made most magnetic metals' net moments too large, a few by over half. A weak moment can be several times too large, and even a large one may not be real."], "values": {"magnetic order": "ferrimagnetic"}, "volume_above_measured_percent": -1.1}, {"method": "r²SCAN-L, among collinear orders", "program": "VASP 6.6.1", "values": {"magnetic order": "none"}, "volume_above_measured_percent": -0.2}], "functionals with a Hubbard U": [{"method": "PBE+U, among collinear orders", "program": "our DFT code", "qualified_as": {"magnetic order": "its energy against the other sort of order wasn't established"}, "values": {"magnetic order": "ferrimagnetic"}, "volume_above_measured_percent": 11.3, "vCPU_hours": 3.5, "longest_run": "Our DFT code, PBE+U search for the lowest filling of the orbitals (14 atoms, 2×2×2 k-mesh, spin-polarised, light settings): 3.9 min on 4 vCPUs (AMD EPYC)", "notes_on_the_results": {"notes": ["Its relaxed structure has space group Ima2."]}}], "hybrid functionals": [{"method": "B3LYP, among a few collinear orders from r²SCAN's search", "program": "our DFT code", "qualified_as": {"magnetic order": "its energy against the other sort of order wasn't established"}, "values": {"magnetic order": "ferrimagnetic"}, "volume_above_measured_percent": 9.9, "vCPU_hours": 11, "H100_GPU_hours": 0.038, "longest_run": "Our DFT code, r²SCAN+U single point, with its SCF unconverged (28 atoms, 108 k-points, spin-polarised, light settings): 39 min on 4 vCPUs (Intel Xeon 6975P-C)"}, {"method": "HSE06+D3, among a few collinear orders from r²SCAN's search", "program": "our DFT code", "qualified_as": {"magnetic order": "its energy against the other sort of order wasn't established"}, "caution": "Some of these results are doubtful; see the notes after them.", "values": {"magnetic order": "ferrimagnetic"}, "volume_above_measured_percent": 2.4, "vCPU_hours": 10, "longest_run": "Our DFT code, HSE06+D3 relaxation (14 atoms, 4×4×4 k-mesh, spin-polarised, 6 steps): 8.0 min on 16 vCPUs (AMD EPYC)"}, {"method": "HSE06, among a few collinear orders from r²SCAN's search", "program": "our DFT code", "qualified_as": {"magnetic order": "its energy against the other sort of order wasn't established"}, "values": {"magnetic order": "ferrimagnetic"}, "volume_above_measured_percent": 5.1, "vCPU_hours": 15, "H100_GPU_hours": 0.038, "longest_run": "Our DFT code, r²SCAN+U single point, with its SCF unconverged (28 atoms, 108 k-points, spin-polarised, light settings): 39 min on 4 vCPUs (Intel Xeon 6975P-C)"}, {"method": "HSEsol, among a few collinear orders from r²SCAN's search", "program": "our DFT code", "qualified_as": {"magnetic order": "its energy against the other sort of order wasn't established"}, "values": {"magnetic order": "ferrimagnetic"}, "volume_above_measured_percent": 0.0, "vCPU_hours": 13, "H100_GPU_hours": 0.038, "longest_run": "Our DFT code, r²SCAN+U single point, with its SCF unconverged (28 atoms, 108 k-points, spin-polarised, light settings): 39 min on 4 vCPUs (Intel Xeon 6975P-C)"}, {"method": "PBE0, among a few collinear orders from r²SCAN's search", "program": "our DFT code", "qualified_as": {"magnetic order": "its energy against the other sort of order wasn't established"}, "values": {"magnetic order": "ferrimagnetic"}, "volume_above_measured_percent": 5.1, "vCPU_hours": 20, "H100_GPU_hours": 0.038, "longest_run": "Our DFT code, r²SCAN+U single point, with its SCF unconverged (28 atoms, 108 k-points, spin-polarised, light settings): 39 min on 4 vCPUs (Intel Xeon 6975P-C)"}, {"method": "r²SCAN0, among a few collinear orders from r²SCAN's search", "program": "our DFT code", "qualified_as": {"magnetic order": "its energy against the other sort of order wasn't established"}, "values": {"magnetic order": "ferrimagnetic"}, "volume_above_measured_percent": 7.5, "vCPU_hours": 11, "H100_GPU_hours": 0.038, "longest_run": "Our DFT code, r²SCAN+U single point, with its SCF unconverged (28 atoms, 108 k-points, spin-polarised, light settings): 39 min on 4 vCPUs (Intel Xeon 6975P-C)"}, {"method": "r²SCANh, among a few collinear orders from r²SCAN's search", "program": "our DFT code", "qualified_as": {"magnetic order": "its energy against the other sort of order wasn't established"}, "values": {"magnetic order": "ferrimagnetic"}, "volume_above_measured_percent": 3.0, "vCPU_hours": 11, "H100_GPU_hours": 0.038, "longest_run": "Our DFT code, r²SCAN+U single point, with its SCF unconverged (28 atoms, 108 k-points, spin-polarised, light settings): 39 min on 4 vCPUs (Intel Xeon 6975P-C)"}]}, "without_a_value": [{"methods": ["r²SCAN in ABINIT"], "why": "It gave no result. The electrons did not reach self-consistency."}, {"methods": ["SCAN in VASP"], "why": "Our set-up doesn't run it."}], "notes_on_the_results": {"notes_on_several_methods": [{"methods": ["PBE+D3, among collinear orders", "revPBE+D3, among collinear orders", "r²SCAN+D3, among collinear orders", "HSE06+D3, among a few collinear orders from r²SCAN's search"], "note": "D3's coefficients change steeply with this crystal's size, which may have given it a false cell, energy, modulus or magnetic order."}]}}